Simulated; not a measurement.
{"formula": "Ti3SiC2", "space_group": "P6_3/mmc", "property": "sound and Debye temperature", "units": {"longitudinal speed of sound": "km/s", "transverse speed of sound": "km/s", "Debye temperature": "K"}, "notes": ["The starting structure is a measured one from the Crystallography Open Database, with 12 atoms in the primitive cell.", "Each ground state has the lowest of a few collinear magnetic orders, which needn't be the real crystal's.", "A method without structure_from relaxed the crystal itself. Its time sums all of its runs on this crystal, with any search of magnetic orders. A method with structure_from starts from that ground state, whose runs its time leaves out, and so does one with relaxed_again_from, which then relaxes the crystal by its own method. Runs on elements and free atoms, which many crystals share, are mostly left out too. Machines differ, so like runs' times can differ severalfold. K-points are counted before symmetry."], "notes_on_several_methods": [{"methods": ["B3LYP, from the polycrystal's moduli", "PBE0, from the polycrystal's moduli", "r²SCAN0, from the polycrystal's moduli", "r²SCANh, from the polycrystal's moduli"], "note": "With unscreened exchange a metal's shear constants may be further off."}], "caution": "Some of these results are doubtful; see the notes after them.", "measured": [{"quantity": "longitudinal speed of sound", "value": 9.19, "conditions": "at room temperature, by resonant ultrasound spectroscopy, on a polycrystal", "source": "Ganguly, thesis, 2006"}, {"quantity": "transverse speed of sound", "value": 5.67, "conditions": "at room temperature, by resonant ultrasound spectroscopy, on a polycrystal", "source": "Ganguly, thesis, 2006"}, {"quantity": "Debye temperature", "value": 813, "conditions": "from the speeds of sound, on a polycrystal", "source": "Ganguly, thesis, 2006"}], "calculated": {"the local density approximation": [{"method": "LDA, from the elastic constants", "program": "our DFT code", "structure_from": "LDA", "calculation": "Christoffel's equation for sound", "values": {"longitudinal speed of sound": 9.37, "transverse speed of sound": 5.73, "Debye temperature": 835}, "minus_measured": {"longitudinal speed of sound": 0.18, "transverse speed of sound": 0.06, "Debye temperature": 22}, "vCPU_hours": 0.57, "longest_run": "Our DFT code, LDA relaxation in a fixed cell for the elastic constants (12 atoms, 1,936 k-points, 5 steps): 57 s on 16 vCPUs (AMD EPYC)"}], "GGAs": [{"method": "AM05, from the elastic constants", "program": "VASP 6.6.1", "structure_from": "AM05", "calculation": "Christoffel's equation for sound", "values": {"longitudinal speed of sound": 9.3, "transverse speed of sound": 5.72, "Debye temperature": 827}, "minus_measured": {"longitudinal speed of sound": 0.11, "transverse speed of sound": 0.05, "Debye temperature": 14}}, {"method": "BLYP, from the elastic constants", "program": "our DFT code", "structure_from": "BLYP", "calculation": "Christoffel's equation for sound", "values": {"longitudinal speed of sound": 8.72, "transverse speed of sound": 5.32, "Debye temperature": 753}, "minus_measured": {"longitudinal speed of sound": -0.47, "transverse speed of sound": -0.35, "Debye temperature": -60}, "vCPU_hours": 0.88, "longest_run": "Our DFT code, BLYP relaxation in a fixed cell for the elastic constants (12 atoms, 1,936 k-points, 6 steps): 84 s on 16 vCPUs (Intel Xeon)"}, {"method": "PBE, from the elastic constants", "program": "our DFT code", "structure_from": "PBE", "calculation": "Christoffel's equation for sound", "values": {"longitudinal speed of sound": 9.09, "transverse speed of sound": 5.58, "Debye temperature": 799}, "minus_measured": {"longitudinal speed of sound": -0.1, "transverse speed of sound": -0.09, "Debye temperature": -14}, "vCPU_hours": 1.0, "longest_run": "Our DFT code, PBE relaxation in a fixed cell for the elastic constants (12 atoms, 1,936 k-points, 5 steps): 2.0 min on 16 vCPUs (Intel Xeon)"}, {"method": "PBEsol, from the elastic constants", "program": "our DFT code", "structure_from": "PBEsol", "calculation": "Christoffel's equation for sound", "values": {"longitudinal speed of sound": 9.27, "transverse speed of sound": 5.69, "Debye temperature": 822}, "minus_measured": {"longitudinal speed of sound": 0.08, "transverse speed of sound": 0.02, "Debye temperature": 9}, "vCPU_hours": 0.54, "longest_run": "Our DFT code, PBEsol relaxation in a fixed cell for the elastic constants (12 atoms, 1,936 k-points, 5 steps): 66 s on 16 vCPUs (AMD EPYC)"}, {"method": "revPBE, from the elastic constants", "program": "our DFT code", "structure_from": "revPBE", "calculation": "Christoffel's equation for sound", "values": {"longitudinal speed of sound": 9.0, "transverse speed of sound": 5.53, "Debye temperature": 788}, "minus_measured": {"longitudinal speed of sound": -0.19, "transverse speed of sound": -0.14, "Debye temperature": -25}, "vCPU_hours": 0.52, "longest_run": "Our DFT code, revPBE relaxation in a fixed cell for the elastic constants (12 atoms, 1,936 k-points, 5 steps): 46 s on 16 vCPUs (AMD EPYC)"}, {"method": "RPBE, from the elastic constants", "program": "our DFT code", "structure_from": "RPBE", "calculation": "Christoffel's equation for sound", "values": {"longitudinal speed of sound": 8.96, "transverse speed of sound": 5.51, "Debye temperature": 784}, "minus_measured": {"longitudinal speed of sound": -0.23, "transverse speed of sound": -0.16, "Debye temperature": -29}, "vCPU_hours": 0.6, "longest_run": "Our DFT code, RPBE relaxation in a fixed cell for the elastic constants (12 atoms, 1,936 k-points, 6 steps): 67 s on 16 vCPUs (AMD EPYC)"}], "GGAs with dispersion forces": [{"method": "BEEF-vdW, from the elastic constants", "program": "VASP 6.6.1", "structure_from": "BEEF-vdW", "calculation": "Christoffel's equation for sound", "values": {"longitudinal speed of sound": 9.12, "transverse speed of sound": 5.6, "Debye temperature": 803}, "minus_measured": {"longitudinal speed of sound": -0.07, "transverse speed of sound": -0.07, "Debye temperature": -10}}, {"method": "optB86b-vdW, from the elastic constants", "program": "VASP 6.6.1", "structure_from": "optB86b-vdW", "calculation": "Christoffel's equation for sound", "values": {"longitudinal speed of sound": 9.18, "transverse speed of sound": 5.63, "Debye temperature": 809}, "minus_measured": {"longitudinal speed of sound": -0.01, "transverse speed of sound": -0.04, "Debye temperature": -4}}, {"method": "optB88-vdW, from the elastic constants", "program": "VASP 6.6.1", "structure_from": "optB88-vdW", "calculation": "Christoffel's equation for sound", "values": {"longitudinal speed of sound": 9.05, "transverse speed of sound": 5.54, "Debye temperature": 793}, "minus_measured": {"longitudinal speed of sound": -0.14, "transverse speed of sound": -0.13, "Debye temperature": -20}}, {"method": "PBE+D3, from the elastic constants", "program": "our DFT code", "structure_from": "PBE+D3", "calculation": "Christoffel's equation for sound", "values": {"longitudinal speed of sound": 9.31, "transverse speed of sound": 5.74, "Debye temperature": 830}, "minus_measured": {"longitudinal speed of sound": 0.12, "transverse speed of sound": 0.07, "Debye temperature": 17}, "vCPU_hours": 1.0, "longest_run": "Our DFT code, PBE+D3 relaxation in a fixed cell for the elastic constants (12 atoms, 1,936 k-points, 5 steps): 2.2 min on 16 vCPUs (Intel Xeon)"}, {"method": "rev-vdW-DF2, from the elastic constants", "program": "VASP 6.6.1", "structure_from": "rev-vdW-DF2", "calculation": "Christoffel's equation for sound", "values": {"longitudinal speed of sound": 9.16, "transverse speed of sound": 5.62, "Debye temperature": 807}, "minus_measured": {"longitudinal speed of sound": -0.03, "transverse speed of sound": -0.05, "Debye temperature": -6}}, {"method": "revPBE+D3, from the elastic constants", "program": "our DFT code", "structure_from": "revPBE+D3", "calculation": "Christoffel's equation for sound", "values": {"longitudinal speed of sound": 9.43, "transverse speed of sound": 5.83, "Debye temperature": 848}, "minus_measured": {"longitudinal speed of sound": 0.24, "transverse speed of sound": 0.16, "Debye temperature": 35}, "vCPU_hours": 0.76, "longest_run": "Our DFT code, revPBE+D3 relaxation in a fixed cell for the elastic constants (12 atoms, 1,936 k-points, 5 steps): 62 s on 16 vCPUs (Intel Xeon)"}, {"method": "rVV10, from the elastic constants", "program": "VASP 6.6.1", "structure_from": "rVV10", "calculation": "Christoffel's equation for sound", "values": {"longitudinal speed of sound": 9.01, "transverse speed of sound": 5.53, "Debye temperature": 788}, "minus_measured": {"longitudinal speed of sound": -0.18, "transverse speed of sound": -0.14, "Debye temperature": -25}}, {"method": "vdW-DF-cx, from the elastic constants", "program": "VASP 6.6.1", "structure_from": "vdW-DF-cx", "calculation": "Christoffel's equation for sound", "values": {"longitudinal speed of sound": 9.24, "transverse speed of sound": 5.67, "Debye temperature": 817}, "minus_measured": {"longitudinal speed of sound": 0.05, "transverse speed of sound": 0.0, "Debye temperature": 4}}, {"method": "vdW-DF2, from the elastic constants", "program": "VASP 6.6.1", "structure_from": "vdW-DF2", "calculation": "Christoffel's equation for sound", "values": {"longitudinal speed of sound": 8.62, "transverse speed of sound": 5.28, "Debye temperature": 743}, "minus_measured": {"longitudinal speed of sound": -0.57, "transverse speed of sound": -0.39, "Debye temperature": -70}}, {"method": "vdW-DF3-opt2, from the elastic constants", "program": "VASP 6.6.1", "structure_from": "vdW-DF3-opt2", "calculation": "Christoffel's equation for sound", "values": {"longitudinal speed of sound": 9.18, "transverse speed of sound": 5.63, "Debye temperature": 810}, "minus_measured": {"longitudinal speed of sound": -0.01, "transverse speed of sound": -0.04, "Debye temperature": -3}}], "meta-GGAs": [{"method": "LAK, from the elastic constants", "program": "VASP 6.6.1", "structure_from": "LAK", "calculation": "Christoffel's equation for sound", "values": {"longitudinal speed of sound": 9.45, "transverse speed of sound": 5.82, "Debye temperature": 831}, "minus_measured": {"longitudinal speed of sound": 0.26, "transverse speed of sound": 0.15, "Debye temperature": 18}}, {"method": "MS2, from the elastic constants", "program": "VASP 6.6.1", "structure_from": "MS2", "calculation": "Christoffel's equation for sound", "values": {"longitudinal speed of sound": 9.4, "transverse speed of sound": 5.79, "Debye temperature": 832}, "minus_measured": {"longitudinal speed of sound": 0.21, "transverse speed of sound": 0.12, "Debye temperature": 19}}, {"method": "OFR2, from the elastic constants", "program": "VASP 6.6.1", "structure_from": "OFR2", "calculation": "Christoffel's equation for sound", "values": {"longitudinal speed of sound": 9.19, "transverse speed of sound": 5.62, "Debye temperature": 808}, "minus_measured": {"longitudinal speed of sound": 0.0, "transverse speed of sound": -0.05, "Debye temperature": -5}}, {"method": "revTPSS, from the elastic constants", "program": "VASP 6.6.1", "structure_from": "revTPSS", "calculation": "Christoffel's equation for sound", "values": {"longitudinal speed of sound": 9.31, "transverse speed of sound": 5.75, "Debye temperature": 826}, "minus_measured": {"longitudinal speed of sound": 0.12, "transverse speed of sound": 0.08, "Debye temperature": 13}}, {"method": "r²SCAN+D3, from the elastic constants", "program": "our DFT code", "structure_from": "r²SCAN+D3", "calculation": "Christoffel's equation for sound", "values": {"longitudinal speed of sound": 9.42, "transverse speed of sound": 5.8, "Debye temperature": 836}, "minus_measured": {"longitudinal speed of sound": 0.23, "transverse speed of sound": 0.13, "Debye temperature": 23}, "vCPU_hours": 1.4, "longest_run": "Our DFT code, r²SCAN+D3 relaxation in a fixed cell for the elastic constants (12 atoms, 1,936 k-points, 5 steps): 2.8 min on 16 vCPUs (Intel Xeon)"}, {"method": "r²SCAN+D4, from the elastic constants", "program": "our DFT code", "structure_from": "r²SCAN+D4", "calculation": "Christoffel's equation for sound", "values": {"longitudinal speed of sound": 9.36, "transverse speed of sound": 5.77, "Debye temperature": 829}, "minus_measured": {"longitudinal speed of sound": 0.17, "transverse speed of sound": 0.1, "Debye temperature": 16}, "vCPU_hours": 1.0, "longest_run": "Our DFT code, r²SCAN+D4 relaxation in a fixed cell for the elastic constants (12 atoms, 1,936 k-points, 5 steps): 70 s on 16 vCPUs (AMD EPYC)"}, {"method": "r²SCAN+rVV10, from the elastic constants", "program": "our DFT code", "structure_from": "r²SCAN+rVV10", "calculation": "Christoffel's equation for sound", "values": {"longitudinal speed of sound": 9.36, "transverse speed of sound": 5.76, "Debye temperature": 828}, "minus_measured": {"longitudinal speed of sound": 0.17, "transverse speed of sound": 0.09, "Debye temperature": 15}, "vCPU_hours": 1.5, "longest_run": "Our DFT code, r²SCAN+rVV10 relaxation in a fixed cell for the elastic constants (12 atoms, 1,936 k-points, 5 steps): 2.0 min on 16 vCPUs (AMD EPYC)"}, {"method": "r²SCAN, from the elastic constants", "program": "our DFT code", "structure_from": "r²SCAN", "calculation": "Christoffel's equation for sound", "values": {"longitudinal speed of sound": 9.31, "transverse speed of sound": 5.73, "Debye temperature": 821}, "minus_measured": {"longitudinal speed of sound": 0.12, "transverse speed of sound": 0.06, "Debye temperature": 8}, "vCPU_hours": 1.4, "longest_run": "Our DFT code, r²SCAN relaxation in a fixed cell for the elastic constants (12 atoms, 1,936 k-points, 5 steps): 3.2 min on 16 vCPUs (Intel Xeon)"}, {"method": "r²SCAN, from the elastic constants", "program": "VASP 6.6.1", "structure_from": "r²SCAN", "calculation": "Christoffel's equation for sound", "values": {"longitudinal speed of sound": 9.3, "transverse speed of sound": 5.72, "Debye temperature": 821}, "minus_measured": {"longitudinal speed of sound": 0.11, "transverse speed of sound": 0.05, "Debye temperature": 8}}, {"method": "SCAN, from the elastic constants", "program": "VASP 6.6.1", "structure_from": "SCAN", "calculation": "Christoffel's equation for sound", "values": {"longitudinal speed of sound": 9.36, "transverse speed of sound": 5.75, "Debye temperature": 827}, "minus_measured": {"longitudinal speed of sound": 0.17, "transverse speed of sound": 0.08, "Debye temperature": 14}}], "hybrid functionals": [{"method": "B3LYP, from the polycrystal's moduli", "program": "our DFT code", "structure_from": "B3LYP", "calculation": "small strains in a hybrid", "notes": ["Our DFT code strained the relaxed crystal in B3LYP. Its stresses are corrected for a coarse k-mesh by runs of r²SCAN."], "caution": "Some of these results are doubtful; see the notes after them.", "values": {"Debye temperature": 802}, "minus_measured": {"Debye temperature": -11}, "vCPU_hours": 5.4, "longest_run": "Our DFT code, B3LYP relaxation in a fixed cell for the elastic constants (12 atoms, 128 k-points, 5 steps): 4.9 min on 16 vCPUs (Intel Xeon)", "notes_on_the_results": {"notes": ["With 162 k-points on the coarse mesh in place of 128, the bulk and shear moduli are 188 and 144 GPa, and single strains' stiffnesses move by up to 6%."]}}, {"method": "HSE06+D3, from the polycrystal's moduli", "program": "our DFT code", "structure_from": "HSE06+D3", "calculation": "small strains in HSE06", "notes": ["Our DFT code strained the relaxed crystal in HSE06+D3. Its stresses are corrected for a coarse k-mesh by runs of r²SCAN+rVV10."], "caution": "Some of these results are doubtful; see the notes after them.", "values": {"Debye temperature": 891}, "minus_measured": {"Debye temperature": 78}, "vCPU_hours": 5.0, "longest_run": "Our DFT code, HSE06+D3 relaxation in a fixed cell for the elastic constants (12 atoms, 128 k-points, 5 steps): 3.8 min on 16 vCPUs (AMD EPYC)", "notes_on_the_results": {"notes": ["With 162 k-points on the coarse mesh in place of 128, the bulk and shear moduli are 225 and 179 GPa, and single strains' stiffnesses move by up to 2%."]}}, {"method": "HSE06, from the polycrystal's moduli", "program": "our DFT code", "structure_from": "HSE06", "calculation": "small strains in HSE06", "notes": ["Our DFT code strained the relaxed crystal in HSE06. Its stresses are corrected for a coarse k-mesh by runs of r²SCAN."], "caution": "Some of these results are doubtful; see the notes after them.", "values": {"Debye temperature": 849}, "minus_measured": {"Debye temperature": 36}, "vCPU_hours": 5.0, "longest_run": "Our DFT code, HSE06 relaxation in a fixed cell for the elastic constants (12 atoms, 128 k-points, 5 steps): 2.7 min on 16 vCPUs (AMD EPYC)", "notes_on_the_results": {"notes": ["With 162 k-points on the coarse mesh in place of 128, the bulk and shear moduli are 205 and 160 GPa, and single strains' stiffnesses move by up to 2%."]}}, {"method": "HSEsol, from the polycrystal's moduli", "program": "our DFT code", "structure_from": "HSEsol", "calculation": "small strains in a hybrid", "notes": ["Our DFT code strained the relaxed crystal in HSEsol. Its stresses are corrected for a coarse k-mesh by runs of r²SCAN."], "caution": "Some of these results are doubtful; see the notes after them.", "values": {"Debye temperature": 865}, "minus_measured": {"Debye temperature": 52}, "vCPU_hours": 6.2, "longest_run": "Our DFT code, HSEsol relaxation in a fixed cell for the elastic constants (12 atoms, 128 k-points, 5 steps): 5.4 min on 16 vCPUs (Intel Xeon)", "notes_on_the_results": {"notes": ["With 162 k-points on the coarse mesh in place of 128, the bulk and shear moduli are 214 and 167 GPa, and single strains' stiffnesses move by up to 2%."]}}, {"method": "PBE0, from the polycrystal's moduli", "program": "our DFT code", "structure_from": "PBE0", "calculation": "small strains in a hybrid", "notes": ["Our DFT code strained the relaxed crystal in PBE0. Its stresses are corrected for a coarse k-mesh by runs of r²SCAN."], "caution": "Some of these results are doubtful; see the notes after them.", "values": {"Debye temperature": 856}, "minus_measured": {"Debye temperature": 43}, "vCPU_hours": 5.1, "longest_run": "Our DFT code, PBE0 relaxation in a fixed cell for the elastic constants (12 atoms, 128 k-points, 5 steps): 4.3 min on 16 vCPUs (Intel Xeon)", "notes_on_the_results": {"notes": ["With 162 k-points on the coarse mesh in place of 128, the bulk and shear moduli are 208 and 167 GPa, and single strains' stiffnesses move by up to 6%."]}}, {"method": "r²SCAN0, from the polycrystal's moduli", "program": "our DFT code", "structure_from": "r²SCAN0", "calculation": "small strains in a hybrid", "magnetic_order_of_its_ground_state": "ferromagnetic, too faint to trust", "caution": "Some of these results are doubtful; see the notes after them.", "values": {"Debye temperature": 865}, "minus_measured": {"Debye temperature": 52}, "vCPU_hours": 18, "longest_run": "Our DFT code, r²SCAN0 relaxation in a fixed cell for the elastic constants (12 atoms, 98 k-points, spin-polarised, 5 steps): 8.5 min on 16 vCPUs (AMD EPYC)", "notes_on_the_results": {"notes": ["Our DFT code strained the relaxed crystal in r²SCAN0. Its largest moment is 0.11 μB. Its stresses are corrected for a coarse k-mesh by runs of r²SCAN.", "With 128 k-points on the coarse mesh in place of 98, the bulk and shear moduli are 211 and 165 GPa, and single strains' stiffnesses move by up to 9%."]}}, {"method": "r²SCANh, from the polycrystal's moduli", "program": "our DFT code", "structure_from": "r²SCANh", "calculation": "small strains in a hybrid", "notes": ["Our DFT code strained the relaxed crystal in r²SCANh. Its stresses are corrected for a coarse k-mesh by runs of r²SCAN."], "caution": "Some of these results are doubtful; see the notes after them.", "values": {"Debye temperature": 840}, "minus_measured": {"Debye temperature": 27}, "vCPU_hours": 5.3, "longest_run": "Our DFT code, r²SCANh relaxation in a fixed cell for the elastic constants (12 atoms, 128 k-points, 5 steps): 4.8 min on 16 vCPUs (Intel Xeon)", "notes_on_the_results": {"notes": ["With 162 k-points on the coarse mesh in place of 128, the bulk and shear moduli are 201 and 157 GPa, and single strains' stiffnesses move by up to 3%."]}}]}, "notes_on_the_results": {"notes_on_several_methods": [{"methods": ["B3LYP, from the polycrystal's moduli", "HSE06+D3, from the polycrystal's moduli", "HSE06, from the polycrystal's moduli", "HSEsol, from the polycrystal's moduli", "PBE0, from the polycrystal's moduli", "r²SCAN0, from the polycrystal's moduli", "r²SCANh, from the polycrystal's moduli"], "note": "r²SCAN has next to no gap there, so that correction is rough."}]}}